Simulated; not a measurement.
{"formula": "Ag2Te", "space_group": "P2_1/c", "property": "cell", "units": {"volume": "Å³ per atom", "a": "Å", "b": "Å", "c": "Å", "β": "degrees"}, "notes": ["The measured volume is a single paper's, mostly at room temperature, and other papers' can differ from it by 1 or 2%.", "A calculated cell leaves out zero-point and thermal expansion, unless its method names them.", "The starting structure is a measured one from the Crystallography Open Database, with 12 atoms in the primitive cell.", "The measured cell has been carried to the calculated one's setting, which needn't be its paper's.", "A method without structure_from relaxed the crystal itself. Its time sums all of its runs on this crystal, with any search of magnetic orders. A method with structure_from starts from that ground state, whose runs its time leaves out, and so does one with relaxed_again_from, which then relaxes the crystal by its own method. Runs on elements and free atoms, which many crystals share, are mostly left out too. Machines differ, so like runs' times can differ severalfold. K-points are counted before symmetry."], "measured": [{"quantity": "volume", "value": 22.58, "conditions": "at 295 K", "source": "Acta Crystallographica C, 1993; COD 2001429"}, {"quantity": "a", "value": 8.058, "conditions": "at 295 K", "source": "Acta Crystallographica C, 1993; COD 2001429"}, {"quantity": "b", "value": 4.468, "conditions": "at 295 K", "source": "Acta Crystallographica C, 1993; COD 2001429"}, {"quantity": "c", "value": 8.977, "conditions": "at 295 K", "source": "Acta Crystallographica C, 1993; COD 2001429"}, {"quantity": "β", "value": 123.03, "conditions": "at 295 K", "source": "Acta Crystallographica C, 1993; COD 2001429"}], "calculated": {"the local density approximation": [{"method": "LDA", "program": "dft", "values": {"volume": 21.03, "a": 7.729, "b": 4.35, "c": 8.896, "β": 122.46}, "minus_measured": {"volume": -1.55, "a": -0.329, "b": -0.118, "c": -0.081, "β": -0.57}, "volume_above_measured_percent": -6.9, "vCPU_hours": 0.47, "longest_run": "LDA single point with band energies (12 atoms, 180 k-points, bands at 276 k-points): 37 s on 16 vCPUs (Intel Xeon)"}], "GGAs": [{"method": "BLYP", "program": "dft", "caution": "Some of these results are doubtful; see the notes after them.", "values": {"volume": 60.64}, "minus_measured": {"volume": 38.06}, "volume_above_measured_percent": 168.6, "vCPU_hours": 1.8, "longest_run": "BLYP relaxation, unconverged (12 atoms, 140 k-points, 40 steps): 2.6 min on 16 vCPUs (AMD EPYC)", "notes_on_the_results": {"notes": ["Its relaxation moved far from the starting structure, so its bonding may differ from the real crystal's."]}}, {"method": "PBE", "program": "dft", "values": {"volume": 23.46, "a": 8.021, "b": 4.528, "c": 9.142, "β": 122.03}, "minus_measured": {"volume": 0.88, "a": -0.037, "b": 0.06, "c": 0.165, "β": -1.0}, "volume_above_measured_percent": 3.9, "vCPU_hours": 0.45, "longest_run": "PBE single point with band energies (12 atoms, 168 k-points, bands at 28 k-points): 43 s on 4 vCPUs (Intel Xeon)"}, {"method": "PBEsol", "program": "dft", "values": {"volume": 21.82, "a": 7.843, "b": 4.401, "c": 8.998, "β": 122.53}, "minus_measured": {"volume": -0.76, "a": -0.215, "b": -0.067, "c": 0.021, "β": -0.5}, "volume_above_measured_percent": -3.4, "vCPU_hours": 0.56, "longest_run": "PBEsol relaxation (12 atoms, 140 k-points, 7 steps): 70 s on 16 vCPUs (Intel Xeon)"}, {"method": "revPBE", "program": "dft", "values": {"volume": 24.32, "a": 8.108, "b": 4.593, "c": 9.215, "β": 121.72}, "minus_measured": {"volume": 1.74, "a": 0.05, "b": 0.125, "c": 0.238, "β": -1.31}, "volume_above_measured_percent": 7.7, "vCPU_hours": 0.5, "longest_run": "revPBE relaxation (12 atoms, 140 k-points, 6 steps): 42 s on 16 vCPUs (AMD EPYC)"}, {"method": "RPBE", "program": "dft", "values": {"volume": 24.71, "a": 8.145, "b": 4.622, "c": 9.246, "β": 121.58}, "minus_measured": {"volume": 2.13, "a": 0.087, "b": 0.154, "c": 0.269, "β": -1.45}, "volume_above_measured_percent": 9.4, "vCPU_hours": 0.45, "longest_run": "RPBE single point (12 atoms, 120 k-points, spin-polarised, light settings): 52 s on 4 vCPUs (AMD EPYC)"}], "GGAs with dispersion forces": [{"method": "PBE+D3", "program": "dft", "values": {"volume": 22.05, "a": 7.933, "b": 4.399, "c": 9.035, "β": 122.96}, "minus_measured": {"volume": -0.53, "a": -0.125, "b": -0.069, "c": 0.058, "β": -0.07}, "volume_above_measured_percent": -2.4, "vCPU_hours": 0.55, "longest_run": "PBE+D3 single point (12 atoms, 120 k-points, spin-polarised, light settings): 61 s on 4 vCPUs (Intel Xeon)"}, {"method": "revPBE+D3", "program": "dft", "values": {"volume": 21.51, "a": 7.96, "b": 4.345, "c": 8.978, "β": 123.76}, "minus_measured": {"volume": -1.07, "a": -0.098, "b": -0.123, "c": 0.001, "β": 0.73}, "volume_above_measured_percent": -4.7, "vCPU_hours": 0.44, "longest_run": "revPBE+D3 single point (12 atoms, 120 k-points, spin-polarised, light settings): 40 s on 4 vCPUs (AMD EPYC)"}], "meta-GGAs": [{"method": "r²SCAN", "program": "dft", "values": {"volume": 23.05, "a": 8.003, "b": 4.496, "c": 9.062, "β": 121.97}, "minus_measured": {"volume": 0.47, "a": -0.055, "b": 0.028, "c": 0.085, "β": -1.06}, "volume_above_measured_percent": 2.1, "vCPU_hours": 0.75, "longest_run": "r²SCAN relaxation (12 atoms, 140 k-points, 6 steps): 37 s on 16 vCPUs (AMD EPYC)"}, {"method": "r²SCAN+D3", "program": "dft", "values": {"volume": 22.41, "a": 7.955, "b": 4.438, "c": 9.024, "β": 122.42}, "minus_measured": {"volume": -0.17, "a": -0.103, "b": -0.03, "c": 0.047, "β": -0.61}, "volume_above_measured_percent": -0.7, "vCPU_hours": 0.71, "longest_run": "r²SCAN+D3 relaxation (12 atoms, 140 k-points, 6 steps): 50 s on 16 vCPUs (AMD EPYC)"}, {"method": "r²SCAN+D4", "program": "dft", "values": {"volume": 22.62, "a": 7.967, "b": 4.458, "c": 9.039, "β": 122.27}, "minus_measured": {"volume": 0.04, "a": -0.091, "b": -0.01, "c": 0.062, "β": -0.76}, "volume_above_measured_percent": 0.2, "vCPU_hours": 0.65, "longest_run": "r²SCAN+D4 single point (12 atoms, 32 k-points, spin-polarised): 70 s on 4 vCPUs (Intel Xeon)"}, {"method": "r²SCAN+rVV10", "program": "dft", "values": {"volume": 22.49, "a": 7.961, "b": 4.444, "c": 9.039, "β": 122.42}, "minus_measured": {"volume": -0.09, "a": -0.097, "b": -0.024, "c": 0.062, "β": -0.61}, "volume_above_measured_percent": -0.4, "vCPU_hours": 0.91, "longest_run": "r²SCAN+rVV10 relaxation (12 atoms, 140 k-points, 6 steps): 53 s on 16 vCPUs (AMD EPYC)"}], "hybrid functionals": [{"method": "B3LYP", "program": "dft", "values": {"volume": 30.52}, "minus_measured": {"volume": 7.94}, "volume_above_measured_percent": 35.2, "vCPU_hours": 33, "longest_run": "B3LYP relaxation (12 atoms, 48 k-points, 30 steps): 85 min on 16 vCPUs (Intel Xeon)", "notes_on_the_results": {"notes": ["Its relaxed structure has space group P2_1/m."]}}, {"method": "HSE06", "program": "dft", "values": {"volume": 23.33, "a": 8.056, "b": 4.508, "c": 9.065, "β": 121.75}, "minus_measured": {"volume": 0.75, "a": -0.002, "b": 0.04, "c": 0.088, "β": -1.28}, "volume_above_measured_percent": 3.3, "vCPU_hours": 5.6, "longest_run": "HSE06 relaxation (12 atoms, 48 k-points, 6 steps): 7.2 min on 16 vCPUs (AMD EPYC)"}, {"method": "HSE06+D3", "program": "dft", "values": {"volume": 21.54, "a": 7.925, "b": 4.361, "c": 8.921, "β": 123.02}, "minus_measured": {"volume": -1.04, "a": -0.133, "b": -0.107, "c": -0.056, "β": -0.01}, "volume_above_measured_percent": -4.6, "vCPU_hours": 5.8, "longest_run": "HSE06+D3 relaxation (12 atoms, 48 k-points, 7 steps): 7.9 min on 16 vCPUs (AMD EPYC)"}, {"method": "HSEsol", "program": "dft", "values": {"volume": 22.14, "a": 7.904, "b": 4.426, "c": 8.958, "β": 122.04}, "minus_measured": {"volume": -0.44, "a": -0.154, "b": -0.042, "c": -0.019, "β": -0.99}, "volume_above_measured_percent": -2.0, "vCPU_hours": 7.0, "longest_run": "HSEsol relaxation (12 atoms, 48 k-points, 6 steps): 9.1 min on 16 vCPUs (AMD EPYC)"}, {"method": "PBE0", "program": "dft", "values": {"volume": 23.31, "a": 8.053, "b": 4.506, "c": 9.065, "β": 121.77}, "minus_measured": {"volume": 0.73, "a": -0.005, "b": 0.038, "c": 0.088, "β": -1.26}, "volume_above_measured_percent": 3.2, "vCPU_hours": 12, "longest_run": "PBE0 relaxation (12 atoms, 48 k-points, 6 steps): 13 min on 16 vCPUs (Intel Xeon)"}, {"method": "r²SCAN0", "program": "dft", "values": {"volume": 23.19, "a": 8.048, "b": 4.498, "c": 9.037, "β": 121.74}, "minus_measured": {"volume": 0.61, "a": -0.01, "b": 0.03, "c": 0.06, "β": -1.29}, "volume_above_measured_percent": 2.7, "vCPU_hours": 9.5, "longest_run": "r²SCAN0 relaxation (12 atoms, 48 k-points, 5 steps): 7.9 min on 16 vCPUs (AMD EPYC)"}, {"method": "r²SCANh", "program": "dft", "values": {"volume": 23.12, "a": 8.025, "b": 4.5, "c": 9.05, "β": 121.89}, "minus_measured": {"volume": 0.54, "a": -0.033, "b": 0.032, "c": 0.073, "β": -1.14}, "volume_above_measured_percent": 2.4, "vCPU_hours": 11, "longest_run": "r²SCANh single point (12 atoms, 48 k-points, spin-polarised): 11 min on 16 vCPUs (AMD EPYC)"}]}}